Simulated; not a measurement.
{"formula": "Cu", "space_group": "Fm-3m", "property": "heat capacity and entropy", "units": {"heat capacity": "J/(K·mol of atoms)", "standard entropy": "J/(K·mol of atoms)"}, "notes": ["A measured heat capacity is at constant pressure, and so tends to lie above one at constant volume. It also includes any share of the spins and of the conduction electrons.", "A measured entropy includes any share of the spins and of the conduction electrons, and what expansion adds, which a value at a fixed volume leaves out.", "The starting structure is a measured one from the Crystallography Open Database, with 1 atom in the primitive cell.", "A method without structure_from relaxed the crystal itself. Its time sums all of its runs on this crystal, with any search of magnetic orders. A method with structure_from starts from that ground state, whose runs its time leaves out, and so does one with relaxed_again_from, which then relaxes the crystal by its own method. Runs on elements and free atoms, which many crystals share, are mostly left out too. Machines differ, so like runs' times can differ severalfold. K-points are counted before symmetry."], "measured": [{"quantity": "heat capacity", "value": 24.45, "conditions": "at 300 K, from several sets of measurements", "source": "assessed by White and Collocott, Journal of Physical and Chemical Reference Data, 1984"}, {"quantity": "standard entropy", "value": 33.2, "conditions": "at 298 K", "source": "quoted by the CRC Handbook of Chemistry and Physics, 2000"}], "calculated": {"learned potentials": [{"method": "PET-MAD, quasi-harmonic to first order, at constant pressure, on a structure that the potential relaxed and DFT didn't, at 300 K", "program": "the learned potential PET-MAD", "relaxed_again_from": "r²SCAN", "calculation": "quasi-harmonic phonons in a learned potential", "values": {"heat capacity": 24.6}, "minus_measured": {"heat capacity": 0.2}, "vCPU_hours": 0.059, "longest_run": "The learned potential PET-MAD, relaxation, and quasi-harmonic phonons in supercells (1-atom unit cell): 41 s on 4 vCPUs (AMD EPYC)"}, {"method": "PET-OMAD, quasi-harmonic to first order, at constant pressure, on a structure that the potential relaxed and DFT didn't, at 300 K", "program": "the learned potential PET-OMAD", "relaxed_again_from": "r²SCAN", "calculation": "quasi-harmonic phonons in a learned potential", "values": {"heat capacity": 24.2}, "minus_measured": {"heat capacity": -0.2}, "vCPU_hours": 0.043, "longest_run": "The learned potential PET-OMAD, relaxation, and quasi-harmonic phonons in supercells (1-atom unit cell): 27 s on 4 vCPUs (AMD EPYC)"}, {"method": "PET-OMat, quasi-harmonic to first order, at constant pressure, on a structure that the potential relaxed and DFT didn't, at 300 K", "program": "the learned potential PET-OMat", "relaxed_again_from": "r²SCAN", "calculation": "quasi-harmonic phonons in a learned potential", "values": {"heat capacity": 24.4}, "minus_measured": {"heat capacity": -0.1}, "vCPU_hours": 0.042, "longest_run": "The learned potential PET-OMat, relaxation, and quasi-harmonic phonons in supercells (1-atom unit cell): 26 s on 4 vCPUs (AMD EPYC)"}], "GGAs": [{"method": "PBEsol, quasi-harmonic to first order, at constant pressure, with the electrons' part, if any, at 300 K, on the crystal relaxed again in that", "program": "The DFT code; the learned potential PET-OMAD; the learned potential PET-MAD; the learned potential PET-OMat", "relaxed_again_from": "r²SCAN", "calculation": "quasi-harmonic phonons", "notes": ["Learned potentials only chose its wavevectors and screened its stability."], "values": {"heat capacity": 24.3}, "minus_measured": {"heat capacity": -0.1}, "vCPU_hours": 0.26, "longest_run": "PBEsol single point (6 atoms, 468 k-points): 15 s on 4 vCPUs (AMD EPYC)"}], "meta-GGAs": [{"method": "r²SCAN, quasi-harmonic to first order, at constant pressure, with the electrons' part, if any, at 300 K", "program": "The DFT code; the learned potential PET-OMAD; the learned potential PET-MAD; the learned potential PET-OMat", "structure_from": "r²SCAN", "calculation": "quasi-harmonic phonons", "notes": ["Learned potentials only chose its wavevectors and screened its stability."], "values": {"heat capacity": 24.4}, "minus_measured": {"heat capacity": -0.1}, "vCPU_hours": 0.47, "longest_run": "r²SCAN single point (6 atoms, 468 k-points): 42 s on 4 vCPUs (AMD EPYC)"}]}}